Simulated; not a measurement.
{"formula": "Ti4Ni2O", "space_group": "Fd-3m", "property": "cell", "units": {"volume": "Å³ per atom", "a": "Å"}, "notes": ["The measured volume is a single paper's, mostly at room temperature, and other papers' can differ from it by 1 or 2%.", "A calculated cell leaves out zero-point and thermal expansion, unless its method names them.", "The starting structure is a measured one from the Crystallography Open Database, with 28 atoms in the primitive cell.", "Each ground state has the lowest of a few collinear magnetic orders, which needn't be the real crystal's.", "A method without structure_from relaxed the crystal itself. Its time sums all of its runs on this crystal, with any search of magnetic orders. A method with structure_from starts from that ground state, whose runs its time leaves out, and so does one with relaxed_again_from, which then relaxes the crystal by its own method. Runs on elements and free atoms, which many crystals share, are mostly left out too. Machines differ, so like runs' times can differ severalfold. K-points are counted before symmetry."], "measured": [{"quantity": "volume", "value": 12.98, "conditions": "at an unlisted temperature", "source": "Transactions of the Metallurgical Society of AIME 227, 674, 1963; COD 1527849"}, {"quantity": "a", "value": 11.328, "conditions": "at an unlisted temperature", "source": "Transactions of the Metallurgical Society of AIME 227, 674, 1963; COD 1527849"}], "calculated": {"the local density approximation": [{"method": "LDA", "program": "our DFT code", "values": {"volume": 12.1, "a": 11.066}, "minus_measured": {"volume": -0.88, "a": -0.262}, "volume_above_measured_percent": -6.8, "magnetic_order": "none", "vCPU_hours": 2.2, "longest_run": "Our DFT code, LDA single point (28 atoms, 5×5×5 k-mesh, spin-polarised, light settings): 2.5 min on 4 vCPUs (Intel Xeon)"}], "GGAs": [{"method": "AM05", "program": "VASP 6.6.1", "values": {"volume": 12.46, "a": 11.176}, "minus_measured": {"volume": -0.52, "a": -0.152}, "volume_above_measured_percent": -4.0, "magnetic_order": "none"}, {"method": "BLYP", "program": "our DFT code", "values": {"volume": 13.42, "a": 11.455}, "minus_measured": {"volume": 0.44, "a": 0.127}, "volume_above_measured_percent": 3.4, "magnetic_order": "antiferromagnetic, undecided", "vCPU_hours": 2.2, "longest_run": "Our DFT code, BLYP single point with band energies (28 atoms, 6×6×6 k-mesh, bands at 29 k-points, spin-polarised): 1.8 min on 16 vCPUs (AMD EPYC)"}, {"method": "PBE", "program": "our DFT code", "values": {"volume": 12.98, "a": 11.329}, "minus_measured": {"volume": 0.0, "a": 0.001}, "volume_above_measured_percent": 0.0, "magnetic_order": "antiferromagnetic, undecided", "vCPU_hours": 2.6, "longest_run": "Our DFT code, PBE single point (28 atoms, 5×5×5 k-mesh, spin-polarised, light settings): 2.5 min on 16 vCPUs (Intel Xeon)"}, {"method": "PBEsol", "program": "our DFT code", "values": {"volume": 12.48, "a": 11.182}, "minus_measured": {"volume": -0.5, "a": -0.146}, "volume_above_measured_percent": -3.8, "magnetic_order": "antiferromagnetic, undecided", "vCPU_hours": 1.5, "longest_run": "Our DFT code, PBEsol single point (28 atoms, 7×7×7 k-mesh, spin-polarised): 3.9 min on 4 vCPUs (Intel Xeon)"}, {"method": "revPBE", "program": "our DFT code", "values": {"volume": 13.23, "a": 11.4}, "minus_measured": {"volume": 0.25, "a": 0.072}, "volume_above_measured_percent": 1.9, "magnetic_order": "antiferromagnetic, undecided", "vCPU_hours": 7.0, "longest_run": "Our DFT code, revPBE single point (28 atoms, 5×5×5 k-mesh, spin-polarised, light settings): 4.8 min on 16 vCPUs (AMD EPYC)"}, {"method": "RPBE", "program": "our DFT code", "values": {"volume": 13.32, "a": 11.427}, "minus_measured": {"volume": 0.34, "a": 0.099}, "volume_above_measured_percent": 2.6, "magnetic_order": "antiferromagnetic, undecided", "vCPU_hours": 6.2, "longest_run": "Our DFT code, RPBE single point (56 atoms, 108 k-points, spin-polarised): 2.7 min on 16 vCPUs (Intel Xeon)"}], "GGAs with dispersion forces": [{"method": "BEEF-vdW", "program": "VASP 6.6.1", "values": {"volume": 13.09, "a": 11.36}, "minus_measured": {"volume": 0.11, "a": 0.032}, "volume_above_measured_percent": 0.8, "magnetic_order": "antiferromagnetic, undecided"}, {"method": "optB86b-vdW", "program": "VASP 6.6.1", "values": {"volume": 12.68, "a": 11.241}, "minus_measured": {"volume": -0.3, "a": -0.087}, "volume_above_measured_percent": -2.3, "magnetic_order": "ferromagnetic, undecided"}, {"method": "optB88-vdW", "program": "VASP 6.6.1", "values": {"volume": 12.85, "a": 11.292}, "minus_measured": {"volume": -0.13, "a": -0.036}, "volume_above_measured_percent": -1.0, "magnetic_order": "ferromagnetic, undecided"}, {"method": "PBE+D3", "program": "our DFT code", "values": {"volume": 12.49, "a": 11.184}, "minus_measured": {"volume": -0.49, "a": -0.144}, "volume_above_measured_percent": -3.8, "magnetic_order": "antiferromagnetic, undecided", "vCPU_hours": 2.0, "longest_run": "Our DFT code, PBE+D3 single point (28 atoms, 5×5×5 k-mesh, spin-polarised, light settings): 81 s on 16 vCPUs (AMD EPYC)"}, {"method": "rev-vdW-DF2", "program": "VASP 6.6.1", "values": {"volume": 12.72, "a": 11.252}, "minus_measured": {"volume": -0.26, "a": -0.076}, "volume_above_measured_percent": -2.0, "magnetic_order": "ferromagnetic, undecided"}, {"method": "revPBE+D3", "program": "our DFT code", "values": {"volume": 12.28, "a": 11.119}, "minus_measured": {"volume": -0.7, "a": -0.209}, "volume_above_measured_percent": -5.4, "magnetic_order": "antiferromagnetic, undecided", "vCPU_hours": 1.7, "longest_run": "Our DFT code, revPBE+D3 single point with band energies (28 atoms, 7×7×7 k-mesh, bands at 47 k-points, spin-polarised): 5.2 min on 4 vCPUs (Intel Xeon)"}, {"method": "rVV10", "program": "VASP 6.6.1", "values": {"volume": 13.13, "a": 11.372}, "minus_measured": {"volume": 0.15, "a": 0.044}, "volume_above_measured_percent": 1.2, "magnetic_order": "ferromagnetic, undecided"}, {"method": "vdW-DF-cx", "program": "VASP 6.6.1", "values": {"volume": 12.55, "a": 11.202}, "minus_measured": {"volume": -0.43, "a": -0.126}, "volume_above_measured_percent": -3.3, "magnetic_order": "ferromagnetic, undecided"}, {"method": "vdW-DF2", "program": "VASP 6.6.1", "values": {"volume": 13.69, "a": 11.532}, "minus_measured": {"volume": 0.71, "a": 0.204}, "volume_above_measured_percent": 5.5, "magnetic_order": "antiferromagnetic, undecided"}, {"method": "vdW-DF3-opt2", "program": "VASP 6.6.1", "values": {"volume": 12.67, "a": 11.236}, "minus_measured": {"volume": -0.31, "a": -0.092}, "volume_above_measured_percent": -2.4, "magnetic_order": "ferromagnetic, undecided"}], "meta-GGAs": [{"method": "LAK", "program": "VASP 6.6.1", "values": {"volume": 13.34, "a": 11.431}, "minus_measured": {"volume": 0.36, "a": 0.103}, "volume_above_measured_percent": 2.8, "magnetic_order": "ferromagnetic"}, {"method": "MS2", "program": "VASP 6.6.1", "notes": ["In our tests on magnetic metals, MS2's runs in VASP on one structure settled in states up to 0.17 eV per atom apart."], "values": {"volume": 12.74, "a": 11.258}, "minus_measured": {"volume": -0.24, "a": -0.07}, "volume_above_measured_percent": -1.8, "magnetic_order": "ferromagnetic, undecided"}, {"method": "revTPSS", "program": "VASP 6.6.1", "values": {"volume": 12.6, "a": 11.218}, "minus_measured": {"volume": -0.38, "a": -0.11}, "volume_above_measured_percent": -2.9, "magnetic_order": "antiferromagnetic, undecided"}, {"method": "r²SCAN", "program": "our DFT code", "values": {"volume": 12.83, "a": 11.285}, "minus_measured": {"volume": -0.15, "a": -0.043}, "volume_above_measured_percent": -1.1, "magnetic_order": "ferromagnetic", "vCPU_hours": 38, "longest_run": "Our DFT code, r²SCAN single point (112 atoms, 32 k-points, spin-polarised, light settings): 48 min on 32 vCPUs (AMD EPYC)"}, {"method": "r²SCAN", "program": "VASP 6.6.1", "values": {"volume": 12.82, "a": 11.283}, "minus_measured": {"volume": -0.16, "a": -0.045}, "volume_above_measured_percent": -1.2, "magnetic_order": "ferromagnetic, undecided"}, {"method": "r²SCAN+D3", "program": "our DFT code", "values": {"volume": 12.58, "a": 11.212}, "minus_measured": {"volume": -0.4, "a": -0.116}, "volume_above_measured_percent": -3.0, "magnetic_order": "ferromagnetic", "vCPU_hours": 32, "longest_run": "Our DFT code, r²SCAN+D3 single point (112 atoms, 32 k-points, spin-polarised, light settings): 39 min on 32 vCPUs (AMD EPYC)"}, {"method": "r²SCAN+D4", "program": "our DFT code", "values": {"volume": 12.73, "a": 11.254}, "minus_measured": {"volume": -0.25, "a": -0.074}, "volume_above_measured_percent": -1.9, "magnetic_order": "ferromagnetic", "vCPU_hours": 38, "longest_run": "Our DFT code, r²SCAN+D4 single point (112 atoms, 32 k-points, spin-polarised, light settings): 41 min on 32 vCPUs (AMD EPYC)"}, {"method": "r²SCAN+rVV10", "program": "our DFT code", "values": {"volume": 12.7, "a": 11.246}, "minus_measured": {"volume": -0.28, "a": -0.082}, "volume_above_measured_percent": -2.1, "magnetic_order": "ferromagnetic", "vCPU_hours": 36, "longest_run": "Our DFT code, r²SCAN+rVV10 single point (112 atoms, 32 k-points, spin-polarised, light settings): 49 min on 32 vCPUs (AMD EPYC)"}], "hybrid functionals": [{"method": "B3LYP", "program": "our DFT code", "values": {"volume": 13.15, "a": 11.376}, "minus_measured": {"volume": 0.17, "a": 0.048}, "volume_above_measured_percent": 1.3, "magnetic_order": "ferromagnetic, undecided", "vCPU_hours": 173, "longest_run": "Our DFT code, B3LYP relaxation (56 atoms, 16 k-points, spin-polarised, 7 steps): 3.0 h on 32 vCPUs (AMD EPYC)"}, {"method": "HSE06", "program": "our DFT code", "values": {"volume": 12.79, "a": 11.272}, "minus_measured": {"volume": -0.19, "a": -0.056}, "volume_above_measured_percent": -1.5, "magnetic_order": "ferromagnetic, undecided", "vCPU_hours": 124, "longest_run": "Our DFT code, HSE06 relaxation (56 atoms, 16 k-points, spin-polarised, 6 steps): 2.0 h on 32 vCPUs (AMD EPYC)"}, {"method": "HSE06+D3", "program": "our DFT code", "values": {"volume": 12.17, "a": 11.088}, "minus_measured": {"volume": -0.81, "a": -0.24}, "volume_above_measured_percent": -6.2, "magnetic_order": "ferromagnetic", "vCPU_hours": 153, "longest_run": "Our DFT code, HSE06+D3 single point (56 atoms, 16 k-points, spin-polarised): 2.6 h on 32 vCPUs (AMD EPYC)"}, {"method": "HSEsol", "program": "our DFT code", "values": {"volume": 12.43, "a": 11.167}, "minus_measured": {"volume": -0.55, "a": -0.161}, "volume_above_measured_percent": -4.2, "magnetic_order": "ferromagnetic, undecided", "vCPU_hours": 135, "longest_run": "Our DFT code, HSEsol relaxation (56 atoms, 16 k-points, spin-polarised, 7 steps): 2.1 h on 32 vCPUs (Intel Xeon)"}, {"method": "PBE0", "program": "our DFT code", "values": {"volume": 12.81, "a": 11.278}, "minus_measured": {"volume": -0.17, "a": -0.05}, "volume_above_measured_percent": -1.3, "magnetic_order": "ferromagnetic, undecided", "vCPU_hours": 137, "longest_run": "Our DFT code, PBE0 relaxation (56 atoms, 16 k-points, spin-polarised, 7 steps): 2.4 h on 32 vCPUs (AMD EPYC)"}, {"method": "r²SCAN0", "program": "our DFT code", "values": {"volume": 12.74, "a": 11.258}, "minus_measured": {"volume": -0.24, "a": -0.07}, "volume_above_measured_percent": -1.8, "magnetic_order": "ferromagnetic", "vCPU_hours": 178, "longest_run": "Our DFT code, r²SCAN0 relaxation (56 atoms, 16 k-points, spin-polarised, 7 steps): 2.9 h on 32 vCPUs (AMD EPYC)"}, {"method": "r²SCANh", "program": "our DFT code", "values": {"volume": 12.77, "a": 11.266}, "minus_measured": {"volume": -0.21, "a": -0.062}, "volume_above_measured_percent": -1.6, "magnetic_order": "ferromagnetic, undecided", "vCPU_hours": 103, "longest_run": "Our DFT code, r²SCANh relaxation (56 atoms, 16 k-points, spin-polarised, 5 steps): 94 min on 32 vCPUs (AMD EPYC)"}]}, "without_a_value": [{"methods": ["PBE+U in our DFT code"], "why": "Our set-up doesn't run it: PBE+U's Hubbard U and elements' energies were fitted to oxides, and don't hold in an alloy."}, {"methods": ["SCAN in VASP"], "why": "Our set-up doesn't run it."}, {"methods": ["OFR2 in VASP"], "why": "Our set-up doesn't run it."}]}